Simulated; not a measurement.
{"formula": "LuNi2B2C", "space_group": "I4/mmm", "property": "Sommerfeld coefficient", "units": {"Sommerfeld coefficient": "mJ/(mol K²)"}, "notes": ["A measured coefficient includes the enhancement of the electrons' mass by phonons and by spin fluctuations.", "A value from a ground state's bands leaves out spin–orbit coupling.", "The starting structure is a calculated one from the Materials Project, with 6 atoms in the primitive cell.", "A method without structure_from relaxed the crystal itself. Its time sums all of its runs on this crystal, with any search of magnetic orders. A method with structure_from starts from that ground state, whose runs its time leaves out, and so does one with relaxed_again_from, which then relaxes the crystal by its own method. Runs on elements and free atoms, which many crystals share, are mostly left out too. Machines differ, so like runs' times can differ severalfold. K-points are counted before symmetry."], "measured": [{"quantity": "Sommerfeld coefficient", "value": 20.6, "conditions": "at low temperatures, by heat capacity in 9 T, on a polycrystal", "source": "Manalo et al., arXiv:cond-mat/9911305, 1999"}], "calculated": {"the local density approximation": [{"method": "LDA's bands alone, averaged over about 0.1 eV", "program": "our DFT code", "values": {"Sommerfeld coefficient": 7.65}, "minus_measured": {"Sommerfeld coefficient": -12.95}, "magnetic_order": "none", "vCPU_hours": 0.086, "longest_run": "Our DFT code, LDA relaxation (6 atoms, 800 k-points, 6 steps): 25 s on 4 vCPUs (AMD EPYC)"}], "GGAs": [{"method": "AM05's bands alone, averaged over about 0.1 eV", "program": "VASP 6.6.1", "values": {"Sommerfeld coefficient": 8.01}, "minus_measured": {"Sommerfeld coefficient": -12.59}, "magnetic_order": "none"}, {"method": "BLYP's bands alone, averaged over about 0.1 eV", "program": "our DFT code", "values": {"Sommerfeld coefficient": 8.83}, "minus_measured": {"Sommerfeld coefficient": -11.77}, "magnetic_order": "none", "vCPU_hours": 0.24, "longest_run": "Our DFT code, BLYP relaxation (6 atoms, 800 k-points, 7 steps): 49 s on 4 vCPUs (Intel Xeon)"}, {"method": "PBE's bands alone, averaged over about 0.1 eV", "program": "our DFT code", "values": {"Sommerfeld coefficient": 8.21}, "minus_measured": {"Sommerfeld coefficient": -12.39}, "magnetic_order": "none", "vCPU_hours": 0.2, "longest_run": "Our DFT code, PBE relaxation (6 atoms, 800 k-points, 5 steps): 26 s on 4 vCPUs (AMD EPYC)"}, {"method": "PBEsol's bands alone, averaged over about 0.1 eV", "program": "our DFT code", "values": {"Sommerfeld coefficient": 7.83}, "minus_measured": {"Sommerfeld coefficient": -12.77}, "magnetic_order": "none", "vCPU_hours": 0.2, "longest_run": "Our DFT code, PBEsol relaxation (6 atoms, 800 k-points, 6 steps): 26 s on 4 vCPUs (AMD EPYC)"}, {"method": "revPBE's bands alone, averaged over about 0.1 eV", "program": "our DFT code", "values": {"Sommerfeld coefficient": 8.37}, "minus_measured": {"Sommerfeld coefficient": -12.23}, "magnetic_order": "none", "vCPU_hours": 0.23, "longest_run": "Our DFT code, revPBE relaxation (6 atoms, 800 k-points, 6 steps): 44 s on 4 vCPUs (Intel Xeon)"}, {"method": "RPBE's bands alone, averaged over about 0.1 eV", "program": "our DFT code", "values": {"Sommerfeld coefficient": 8.43}, "minus_measured": {"Sommerfeld coefficient": -12.17}, "magnetic_order": "none", "vCPU_hours": 0.22, "longest_run": "Our DFT code, RPBE relaxation (6 atoms, 800 k-points, 6 steps): 28 s on 4 vCPUs (AMD EPYC)"}], "GGAs with dispersion forces": [{"method": "BEEF-vdW's bands alone, averaged over about 0.1 eV", "program": "VASP 6.6.1", "values": {"Sommerfeld coefficient": 8.55}, "minus_measured": {"Sommerfeld coefficient": -12.05}, "magnetic_order": "none"}, {"method": "optB86b-vdW's bands alone, averaged over about 0.1 eV", "program": "VASP 6.6.1", "values": {"Sommerfeld coefficient": 8.26}, "minus_measured": {"Sommerfeld coefficient": -12.34}, "magnetic_order": "none"}, {"method": "optB88-vdW's bands alone, averaged over about 0.1 eV", "program": "VASP 6.6.1", "values": {"Sommerfeld coefficient": 8.43}, "minus_measured": {"Sommerfeld coefficient": -12.17}, "magnetic_order": "none"}, {"method": "PBE+D3's bands alone, averaged over about 0.1 eV", "program": "our DFT code", "values": {"Sommerfeld coefficient": 7.95}, "minus_measured": {"Sommerfeld coefficient": -12.65}, "magnetic_order": "none", "vCPU_hours": 0.21, "longest_run": "Our DFT code, PBE+D3 relaxation (6 atoms, 800 k-points, 6 steps): 29 s on 4 vCPUs (AMD EPYC)"}, {"method": "rev-vdW-DF2's bands alone, averaged over about 0.1 eV", "program": "VASP 6.6.1", "values": {"Sommerfeld coefficient": 8.27}, "minus_measured": {"Sommerfeld coefficient": -12.33}, "magnetic_order": "none"}, {"method": "revPBE+D3's bands alone, averaged over about 0.1 eV", "program": "our DFT code", "values": {"Sommerfeld coefficient": 7.88}, "minus_measured": {"Sommerfeld coefficient": -12.72}, "magnetic_order": "none", "vCPU_hours": 0.23, "longest_run": "Our DFT code, revPBE+D3 relaxation (6 atoms, 800 k-points, 6 steps): 42 s on 4 vCPUs (Intel Xeon)"}, {"method": "rVV10's bands alone, averaged over about 0.1 eV", "program": "VASP 6.6.1", "values": {"Sommerfeld coefficient": 8.55}, "minus_measured": {"Sommerfeld coefficient": -12.05}, "magnetic_order": "none"}, {"method": "vdW-DF-cx's bands alone, averaged over about 0.1 eV", "program": "VASP 6.6.1", "values": {"Sommerfeld coefficient": 8.14}, "minus_measured": {"Sommerfeld coefficient": -12.46}, "magnetic_order": "none"}, {"method": "vdW-DF2's bands alone, averaged over about 0.1 eV", "program": "VASP 6.6.1", "values": {"Sommerfeld coefficient": 8.97}, "minus_measured": {"Sommerfeld coefficient": -11.63}, "magnetic_order": "none"}, {"method": "vdW-DF3-opt2's bands alone, averaged over about 0.1 eV", "program": "VASP 6.6.1", "values": {"Sommerfeld coefficient": 8.24}, "minus_measured": {"Sommerfeld coefficient": -12.36}, "magnetic_order": "none"}], "meta-GGAs": [{"method": "LAK's bands alone, averaged over about 0.1 eV", "program": "VASP 6.6.1", "values": {"Sommerfeld coefficient": 7.99}, "minus_measured": {"Sommerfeld coefficient": -12.61}, "magnetic_order": "none"}, {"method": "MS2's bands alone, averaged over about 0.1 eV", "program": "VASP 6.6.1", "values": {"Sommerfeld coefficient": 7.57}, "minus_measured": {"Sommerfeld coefficient": -13.03}, "magnetic_order": "none"}, {"method": "r²SCAN's bands alone, averaged over about 0.1 eV", "program": "our DFT code", "values": {"Sommerfeld coefficient": 7.7}, "minus_measured": {"Sommerfeld coefficient": -12.9}, "magnetic_order": "none", "vCPU_hours": 0.46, "longest_run": "Our DFT code, r²SCAN single point (6 atoms, 512 k-points, spin-polarised, light settings): 58 s on 4 vCPUs (Intel Xeon)"}, {"method": "r²SCAN's bands alone, averaged over about 0.1 eV", "program": "VASP 6.6.1", "values": {"Sommerfeld coefficient": 7.93}, "minus_measured": {"Sommerfeld coefficient": -12.67}, "magnetic_order": "none"}, {"method": "r²SCAN+D3's bands alone, averaged over about 0.1 eV", "program": "our DFT code", "values": {"Sommerfeld coefficient": 7.61}, "minus_measured": {"Sommerfeld coefficient": -12.99}, "magnetic_order": "none", "vCPU_hours": 0.46, "longest_run": "Our DFT code, r²SCAN+D3 relaxation (6 atoms, 800 k-points, 6 steps): 62 s on 4 vCPUs (Intel Xeon)"}, {"method": "r²SCAN+D4's bands alone, averaged over about 0.1 eV", "program": "our DFT code", "values": {"Sommerfeld coefficient": 7.63}, "minus_measured": {"Sommerfeld coefficient": -12.97}, "magnetic_order": "none", "vCPU_hours": 0.51, "longest_run": "Our DFT code, r²SCAN+D4 single point (12 atoms, 256 k-points, spin-polarised, light settings): 54 s on 4 vCPUs (Intel Xeon)"}, {"method": "r²SCAN+rVV10's bands alone, averaged over about 0.1 eV", "program": "our DFT code", "values": {"Sommerfeld coefficient": 7.64}, "minus_measured": {"Sommerfeld coefficient": -12.96}, "magnetic_order": "none", "vCPU_hours": 0.67, "longest_run": "Our DFT code, r²SCAN+rVV10 single point (12 atoms, 256 k-points, spin-polarised, light settings): 68 s on 4 vCPUs (Intel Xeon)"}]}, "without_a_value": [{"methods": ["PBE+U in our DFT code"], "why": "Our set-up doesn't run it: PBE+U's Hubbard U and elements' energies were fitted to oxides, and don't hold in an alloy."}, {"methods": ["SCAN in VASP"], "why": "Our set-up doesn't run it."}, {"methods": ["revTPSS in VASP"], "why": "Our set-up doesn't run it."}, {"methods": ["OFR2 in VASP"], "why": "Our set-up doesn't run it."}]}